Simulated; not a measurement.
{"formula": "Co2FeGa", "space_group": "Fm-3m", "property": "formation and cohesive energy", "units": {"formation energy": "eV per atom", "cohesive energy": "eV per atom"}, "notes": ["A measured enthalpy of formation is usually for about 298 K, and from the elements in their standard states. It includes zero-point motion and the heat that the compound and its elements take up from 0 K, which a calculated formation energy leaves out.", "The measured volume is a single paper's, mostly at room temperature, and other papers' can differ from it by 1 or 2%.", "The starting structure is a measured one from the Crystallography Open Database, with 4 atoms in the primitive cell.", "Each ground state has the lowest of a few collinear magnetic orders, which needn't be the real crystal's.", "A method without structure_from relaxed the crystal itself. Its time sums all of its runs on this crystal, with any search of magnetic orders. A method with structure_from starts from that ground state, whose runs its time leaves out, and so does one with relaxed_again_from, which then relaxes the crystal by its own method. Runs on elements and free atoms, which many crystals share, are mostly left out too. Machines differ, so like runs' times can differ severalfold. K-points are counted before symmetry."], "measured": [{"quantity": "enthalpy of formation", "value": -0.267, "conditions": "give or take 0.027, at 298 K, by direct synthesis calorimetry, taken here to be of the form with space group Fm-3m", "source": "Yin et al., 2013"}, {"quantity": "cohesive energy", "value": 4.27, "conditions": "as an enthalpy, which we made from the first enthalpy of formation above and the elements' measured enthalpies of atomisation at 298 K", "source": "for the elements, McBride et al., NASA Glenn Coefficients for Calculating Thermodynamic Properties of Individual Species, 2002", "remark": "Vibrations, and the free atoms' spin–orbit coupling, usually put such a value below the cohesive energy that is calculated without them, most of all with light or with heavy elements."}], "calculated": {"learned potentials": [{"method": "MACE-MPA-0 (a learned potential that was trained on PBE), at its own relaxed structure and not DFT's", "program": "UPET 0.3.1; MACE 0.3.16; ASE 3.30", "values": {"formation energy": -0.234}, "minus_measured": {"formation energy": 0.033}, "vCPU_hours": 0.76, "longest_run": "The learned potentials MACE-MPA-0, PET-MAD, PET-OMat and PET-OMATPES, relaxation in each (12 atoms): 38 s on 4 vCPUs (AMD EPYC)", "time_is_shared_with": ["PET-OMATPES", "PET-OMat"]}, {"method": "PET-OMat (a learned potential that was trained on PBE), at its own relaxed structure and not DFT's", "program": "UPET 0.3.1; MACE 0.3.16; ASE 3.30", "values": {"formation energy": -0.224}, "minus_measured": {"formation energy": 0.043}, "vCPU_hours": 0.76, "longest_run": "The learned potentials MACE-MPA-0, PET-MAD, PET-OMat and PET-OMATPES, relaxation in each (12 atoms): 38 s on 4 vCPUs (AMD EPYC)", "time_is_shared_with": ["PET-OMATPES", "MACE-MPA-0"]}, {"method": "PET-OMATPES (a learned potential that was trained on r²SCAN), at its own relaxed structure and not DFT's", "program": "UPET 0.3.1; MACE 0.3.16; ASE 3.30", "values": {"formation energy": -0.276}, "minus_measured": {"formation energy": -0.009}, "vCPU_hours": 0.76, "longest_run": "The learned potentials MACE-MPA-0, PET-MAD, PET-OMat and PET-OMATPES, relaxation in each (12 atoms): 38 s on 4 vCPUs (AMD EPYC)", "time_is_shared_with": ["PET-OMat", "MACE-MPA-0"], "notes_on_the_results": {"notes": ["In our tests against r²SCAN, PET-OMATPES's formation energies were typically 0.1 eV too high for each Fe (with a scatter of 0.15) and 0.1 eV too low for each Co (with a scatter of 0.1)."]}}], "the local density approximation": [{"method": "LDA", "program": "our DFT code", "notes": ["Its PAW files were made for PBE, and in tests two programs' LDA formation energies typically differed by 0.01 eV per atom, and by 0.02 in oxides."], "values": {"formation energy": -0.191}, "minus_measured": {"formation energy": 0.076}, "volume_above_measured_percent": -8.4, "magnetic_order": "ferromagnetic", "vCPU_hours": 0.33, "longest_run": "Our DFT code, LDA single point (8 atoms, 512 k-points, spin-polarised, light settings): 41 s on 4 vCPUs (Intel Xeon)"}], "GGAs": [{"method": "AM05", "program": "VASP 6.6.1", "values": {"formation energy": -0.231}, "minus_measured": {"formation energy": 0.036}, "volume_above_measured_percent": -5.5, "magnetic_order": "ferromagnetic", "notes_on_the_results": {"notes": ["Its formation energy is from ferromagnetic hcp Co (space group P6_3/mmc), hcp Fe (space group P6_3/mmc, antiferromagnetic in AM05, unlike the real metal; AM05 puts this form 46 meV per atom lower than bcc Fe) and α-Ga (space group Cmce)."]}}, {"method": "BLYP", "program": "our DFT code", "values": {"formation energy": -0.137}, "minus_measured": {"formation energy": 0.13}, "volume_above_measured_percent": 3.7, "magnetic_order": "ferromagnetic", "vCPU_hours": 0.35, "longest_run": "Our DFT code, BLYP single point (16 atoms, 216 k-points, spin-polarised, light settings): 25 s on 16 vCPUs (Intel Xeon)"}, {"method": "PBE", "program": "VASP 6.6.1", "values": {"formation energy": -0.222}, "minus_measured": {"formation energy": 0.045}, "volume_above_measured_percent": -0.8, "magnetic_order": "ferromagnetic"}, {"method": "PBE", "program": "our DFT code", "values": {"formation energy": -0.224}, "minus_measured": {"formation energy": 0.043}, "volume_above_measured_percent": -0.9, "magnetic_order": "ferromagnetic", "vCPU_hours": 0.26, "longest_run": "Our DFT code, PBE single point (16 atoms, 216 k-points, spin-polarised, light settings): 27 s on 4 vCPUs (Intel Xeon)"}, {"method": "PBEsol", "program": "our DFT code", "values": {"formation energy": -0.231}, "minus_measured": {"formation energy": 0.036}, "volume_above_measured_percent": -5.2, "magnetic_order": "ferromagnetic", "vCPU_hours": 0.3, "longest_run": "Our DFT code, PBEsol single point (8 atoms, 512 k-points, spin-polarised, light settings): 30 s on 4 vCPUs (Intel Xeon)", "notes_on_the_results": {"notes": ["Its formation energy is from ferromagnetic hcp Co (space group P6_3/mmc), hcp Fe (space group P6_3/mmc, antiferromagnetic in PBEsol, unlike the real metal; PBEsol puts this form 37 meV per atom lower than bcc Fe) and α-Ga (space group Cmce)."]}}, {"method": "PBEsol", "program": "VASP 6.6.1", "values": {"formation energy": -0.229}, "minus_measured": {"formation energy": 0.038}, "volume_above_measured_percent": -5.1, "magnetic_order": "ferromagnetic", "notes_on_the_results": {"notes": ["Its formation energy is from ferromagnetic hcp Co (space group P6_3/mmc), hcp Fe (space group P6_3/mmc, antiferromagnetic in PBEsol, unlike the real metal; PBEsol puts this form 36 meV per atom lower than bcc Fe) and α-Ga (space group Cmce)."]}}, {"method": "revPBE", "program": "our DFT code", "values": {"formation energy": -0.219}, "minus_measured": {"formation energy": 0.048}, "volume_above_measured_percent": 1.0, "magnetic_order": "ferromagnetic", "vCPU_hours": 0.25, "longest_run": "Our DFT code, revPBE single point (16 atoms, 216 k-points, spin-polarised, light settings): 27 s on 4 vCPUs (Intel Xeon)"}, {"method": "RPBE", "program": "our DFT code", "values": {"formation energy": -0.217}, "minus_measured": {"formation energy": 0.05}, "volume_above_measured_percent": 1.8, "magnetic_order": "ferromagnetic", "vCPU_hours": 0.25, "longest_run": "Our DFT code, RPBE single point (16 atoms, 216 k-points, spin-polarised, light settings): 24 s on 4 vCPUs (Intel Xeon)"}], "GGAs with dispersion forces": [{"method": "BEEF-vdW", "program": "VASP 6.6.1", "values": {"formation energy": -0.215}, "minus_measured": {"formation energy": 0.052}, "volume_above_measured_percent": 0.7, "magnetic_order": "ferromagnetic"}, {"method": "optB88-vdW", "program": "VASP 6.6.1", "values": {"formation energy": -0.195}, "minus_measured": {"formation energy": 0.072}, "volume_above_measured_percent": -1.4, "magnetic_order": "ferromagnetic"}, {"method": "PBE+D3", "program": "our DFT code", "values": {"formation energy": -0.256}, "minus_measured": {"formation energy": 0.011}, "volume_above_measured_percent": -3.8, "magnetic_order": "ferromagnetic", "vCPU_hours": 0.38, "longest_run": "Our DFT code, PBE+D3 single point (8 atoms, 512 k-points, spin-polarised, light settings): 37 s on 4 vCPUs (Intel Xeon)"}, {"method": "rev-vdW-DF2", "program": "VASP 6.6.1", "values": {"formation energy": -0.209}, "minus_measured": {"formation energy": 0.058}, "volume_above_measured_percent": -2.8, "magnetic_order": "ferromagnetic"}, {"method": "revPBE+D3", "program": "our DFT code", "values": {"formation energy": -0.281}, "minus_measured": {"formation energy": -0.014}, "volume_above_measured_percent": -4.6, "magnetic_order": "ferromagnetic", "vCPU_hours": 0.39, "longest_run": "Our DFT code, revPBE+D3 single point (8 atoms, 512 k-points, spin-polarised, light settings): 38 s on 4 vCPUs (Intel Xeon)"}, {"method": "rVV10", "program": "VASP 6.6.1", "values": {"formation energy": -0.19}, "minus_measured": {"formation energy": 0.077}, "volume_above_measured_percent": 0.5, "magnetic_order": "ferromagnetic"}, {"method": "vdW-DF-cx", "program": "VASP 6.6.1", "values": {"formation energy": -0.229}, "minus_measured": {"formation energy": 0.038}, "volume_above_measured_percent": -4.4, "magnetic_order": "ferromagnetic"}, {"method": "vdW-DF2", "program": "VASP 6.6.1", "values": {"formation energy": -0.105}, "minus_measured": {"formation energy": 0.162}, "volume_above_measured_percent": 6.4, "magnetic_order": "ferromagnetic"}, {"method": "vdW-DF3-opt2", "program": "VASP 6.6.1", "values": {"formation energy": -0.21}, "minus_measured": {"formation energy": 0.057}, "volume_above_measured_percent": -3.2, "magnetic_order": "ferromagnetic"}, {"method": "BEEF-vdW, with its ensemble's spread", "program": "VASP 6.6.1", "relaxed_again_from": "r²SCAN", "magnetic_order_of_its_ground_state": "ferromagnetic", "uncertainty_of_the_calculation": {"formation energy": 0.07}, "values": {"formation energy": -0.215}, "minus_measured": {"formation energy": 0.052}}], "meta-GGAs": [{"method": "LAK", "program": "VASP 6.6.1", "values": {"formation energy": -0.168}, "minus_measured": {"formation energy": 0.099}, "volume_above_measured_percent": 2.7, "magnetic_order": "ferromagnetic"}, {"method": "MS2", "program": "VASP 6.6.1", "notes": ["In our tests on magnetic metals, MS2's runs in VASP on one structure settled in states up to 0.17 eV per atom apart."], "values": {"formation energy": -0.286}, "minus_measured": {"formation energy": -0.019}, "volume_above_measured_percent": -4.1, "magnetic_order": "ferromagnetic", "notes_on_the_results": {"notes": ["Its formation energy is from ferromagnetic fcc Co (space group Fm-3m, not its usual form), ferromagnetic bcc Fe (space group Im-3m) and α-Ga (space group Cmce)."]}}, {"method": "OFR2", "program": "VASP 6.6.1", "notes": ["In our tests this functional took one or more elements, which it isn't run on, to energies that seem too low by over 0.1 eV per atom. A compound could do the same."], "values": {"formation energy": -0.256}, "minus_measured": {"formation energy": 0.011}, "volume_above_measured_percent": -4.8, "magnetic_order": "ferromagnetic"}, {"method": "revTPSS", "program": "VASP 6.6.1", "notes": ["In our tests this functional took one or more elements, which it isn't run on, to energies that seem too low by over 0.1 eV per atom. A compound could do the same."], "values": {"formation energy": -0.295}, "minus_measured": {"formation energy": -0.028}, "volume_above_measured_percent": -5.2, "magnetic_order": "ferromagnetic"}, {"method": "r²SCAN", "program": "our DFT code", "values": {"formation energy": -0.252, "cohesive energy": 4.49}, "minus_measured": {"formation energy": 0.015, "cohesive energy": 0.22}, "volume_above_measured_percent": -3.4, "magnetic_order": "ferromagnetic", "vCPU_hours": 0.46, "H100_GPU_hours": 0.0013, "longest_run": "Our DFT code, r²SCAN single point (8 atoms, 432 k-points, spin-polarised, light settings): 1.9 min on 4 vCPUs (AMD EPYC 9R45)", "notes_on_the_results": {"notes": ["Its formation energy is from ferromagnetic fcc Co (space group Fm-3m, lower in r²SCAN than its usual form), ferromagnetic bcc Fe (space group Im-3m) and α-Ga (space group Cmce)."]}}, {"method": "r²SCAN", "program": "VASP 6.6.1", "values": {"formation energy": -0.251, "cohesive energy": 4.48}, "minus_measured": {"formation energy": 0.016, "cohesive energy": 0.21}, "volume_above_measured_percent": -3.5, "magnetic_order": "ferromagnetic", "notes_on_the_results": {"notes": ["Its formation energy is from ferromagnetic fcc Co (space group Fm-3m, lower in r²SCAN than its usual form), ferromagnetic bcc Fe (space group Im-3m) and α-Ga (space group Cmce)."]}}, {"method": "r²SCAN", "program": "ABINIT 10.8.3", "values": {"formation energy": -0.253}, "minus_measured": {"formation energy": 0.014}, "volume_above_measured_percent": -3.1, "magnetic_order": "ferromagnetic", "notes_on_the_results": {"notes": ["Its formation energy is from ferromagnetic fcc Co (space group Fm-3m, lower in r²SCAN than its usual form), ferromagnetic bcc Fe (space group Im-3m) and α-Ga (space group Cmce)."]}}, {"method": "r²SCAN+D3", "program": "our DFT code", "values": {"formation energy": -0.272}, "minus_measured": {"formation energy": -0.005}, "volume_above_measured_percent": -4.7, "magnetic_order": "ferromagnetic", "vCPU_hours": 0.91, "longest_run": "Our DFT code, r²SCAN+D3 single point (8 atoms, 512 k-points, spin-polarised, light settings): 3.3 min on 4 vCPUs (Intel Xeon)"}, {"method": "r²SCAN+D4", "program": "our DFT code", "values": {"formation energy": -0.268}, "minus_measured": {"formation energy": -0.001}, "volume_above_measured_percent": -4.3, "magnetic_order": "ferromagnetic", "vCPU_hours": 0.98, "longest_run": "Our DFT code, r²SCAN+D4 single point (8 atoms, 512 k-points, spin-polarised, light settings): 4.7 min on 4 vCPUs (Intel Xeon)"}, {"method": "r²SCAN+rVV10", "program": "our DFT code", "values": {"formation energy": -0.265, "cohesive energy": 4.75}, "minus_measured": {"formation energy": 0.002, "cohesive energy": 0.48}, "volume_above_measured_percent": -4.3, "magnetic_order": "ferromagnetic", "vCPU_hours": 0.86, "longest_run": "Our DFT code, r²SCAN+rVV10 single point (8 atoms, 512 k-points, spin-polarised, light settings): 2.8 min on 4 vCPUs (Intel Xeon)", "notes_on_the_results": {"notes": ["Its formation energy is from ferromagnetic fcc Co (space group Fm-3m, lower in r²SCAN+rVV10 than its usual form), ferromagnetic bcc Fe (space group Im-3m) and α-Ga (space group Cmce)."]}}], "hybrid functionals": [{"method": "B3LYP", "program": "our DFT code", "values": {"formation energy": -0.185}, "minus_measured": {"formation energy": 0.082}, "volume_above_measured_percent": 1.0, "magnetic_order": "ferromagnetic", "vCPU_hours": 11, "H100_GPU_hours": 0.0013, "longest_run": "Our DFT code, B3LYP relaxation (8 atoms, 256 k-points, spin-polarised, 7 steps): 19 min on 16 vCPUs (AMD EPYC)"}, {"method": "HSE06", "program": "our DFT code", "values": {"formation energy": -0.253}, "minus_measured": {"formation energy": 0.014}, "volume_above_measured_percent": 2.6, "magnetic_order": "ferromagnetic", "vCPU_hours": 8.8, "H100_GPU_hours": 0.0013, "longest_run": "Our DFT code, HSE06 relaxation (8 atoms, 256 k-points, spin-polarised, 7 steps): 15 min on 16 vCPUs (Intel Xeon)"}, {"method": "HSE06+D3", "program": "our DFT code", "values": {"formation energy": -0.303}, "minus_measured": {"formation energy": -0.036}, "volume_above_measured_percent": -3.9, "magnetic_order": "ferromagnetic", "vCPU_hours": 5.6, "longest_run": "Our DFT code, HSE06+D3 relaxation (8 atoms, 256 k-points, spin-polarised, 4 steps): 5.6 min on 16 vCPUs (AMD EPYC)"}, {"method": "HSEsol", "program": "our DFT code", "values": {"formation energy": -0.276}, "minus_measured": {"formation energy": -0.009}, "volume_above_measured_percent": -4.2, "magnetic_order": "ferromagnetic", "vCPU_hours": 7.1, "H100_GPU_hours": 0.0013, "longest_run": "Our DFT code, HSEsol relaxation (8 atoms, 256 k-points, spin-polarised, 4 steps): 10 min on 16 vCPUs (Intel Xeon)"}, {"method": "PBE0", "program": "our DFT code", "values": {"formation energy": -0.259}, "minus_measured": {"formation energy": 0.008}, "volume_above_measured_percent": -0.1, "magnetic_order": "ferromagnetic", "vCPU_hours": 15, "H100_GPU_hours": 0.0013, "longest_run": "Our DFT code, PBE0 relaxation (8 atoms, 256 k-points, spin-polarised, 5 steps): 21 min on 16 vCPUs (Intel Xeon)"}, {"method": "r²SCAN0", "program": "our DFT code", "values": {"formation energy": -0.296}, "minus_measured": {"formation energy": -0.029}, "volume_above_measured_percent": 6.6, "magnetic_order": "ferromagnetic", "vCPU_hours": 16, "H100_GPU_hours": 0.0013, "longest_run": "Our DFT code, r²SCAN0 relaxation (8 atoms, 256 k-points, spin-polarised, 7 steps): 17 min on 16 vCPUs (AMD EPYC)", "notes_on_the_results": {"notes": ["Its formation energy is from hcp Co (space group P6_3/mmc, antiferromagnetic in the lowest state that our search found in r²SCAN0, unlike the real metal), ferromagnetic bcc Fe (space group Im-3m) and α-Ga (space group Cmce)."]}}, {"method": "r²SCANh", "program": "our DFT code", "values": {"formation energy": -0.242}, "minus_measured": {"formation energy": 0.025}, "volume_above_measured_percent": -3.1, "magnetic_order": "ferromagnetic", "vCPU_hours": 8.1, "H100_GPU_hours": 0.0013, "longest_run": "Our DFT code, r²SCANh relaxation (8 atoms, 256 k-points, spin-polarised, 6 steps): 14 min on 16 vCPUs (Intel Xeon)"}], "the RPA": [{"method": "RPA", "program": "VASP 6.6.1", "structure_from": "r²SCAN", "magnetic_order_of_its_ground_state": "ferromagnetic", "qualified_as": {"formation energy": "from ferromagnetic hcp Co"}, "uncertainty_of_the_calculation": {"formation energy": 0.06, "cohesive energy": 0.35}, "notes": ["In our two tests on magnetic alloys the RPA was no surer than r²SCAN: both came within 0.02 eV per atom of CoPt's measured formation enthalpy, and bound FePt about 0.1 too strongly.", "The RPA's orbitals, r²SCAN's and not PBEsol's, were chosen here partly because they matched measured energies and volumes slightly better, in tests that may have included this crystal."], "values": {"formation energy": -0.24, "cohesive energy": 4.09}, "minus_measured": {"formation energy": 0.03, "cohesive energy": -0.18}}]}, "without_a_value": [{"methods": ["SCAN in VASP"], "why": "Our set-up doesn't run it."}, {"methods": ["optB86b-vdW in VASP"], "why": "It ran, and gave no value of this that we count. Its report says: Elemental Fe couldn't be calculated in optB86b-vdW, so there is no formation energy."}, {"methods": ["PBE+U in our DFT code"], "why": "Our set-up doesn't run it: PBE+U's Hubbard U and elements' energies were fitted to oxides, and don't hold in an alloy."}, {"methods": ["r²SCAN-L in VASP"], "why": "It gave no result. The electrons settled in another state when the bands were calculated."}, {"methods": ["AFQMC on cohesion, on r²SCAN in our DFT code"], "why": "Our set-up doesn't run it: As it's set up here, AFQMC walks closed shells at one k-point, so it takes only an insulator without moments, and this crystal isn't one."}, {"methods": ["diffusion Monte Carlo on cohesion, on r²SCAN in our DFT code"], "why": "Our set-up doesn't run it: As it's set up here, diffusion Monte Carlo takes only an insulator without moments, and this crystal isn't one."}]}